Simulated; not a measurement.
{"formula": "CoSb3", "space_group": "Im-3", "property": "cell", "units": {"volume": "Å³ per atom", "a": "Å"}, "notes": ["The measured volume is a single paper's, mostly at room temperature, and other papers' can differ from it by 1 or 2%.", "A calculated cell leaves out zero-point and thermal expansion, unless its method names them.", "The starting structure is a measured one from the Crystallography Open Database, with 16 atoms in the primitive cell.", "The ground states with a U are in PBE+U (U = 3.32 eV on Co).", "A method without structure_from relaxed the crystal itself. Its time sums all of its runs on this crystal, with any search of magnetic orders. A method with structure_from starts from that ground state, whose runs its time leaves out, and so does one with relaxed_again_from, which then relaxes the crystal by its own method. Runs on elements and free atoms, which many crystals share, are mostly left out too. Machines differ, so like runs' times can differ severalfold. K-points are counted before symmetry."], "measured": [{"quantity": "volume", "value": 23.05, "conditions": "at an unlisted temperature", "source": "Acta Chemica Scandinavica A 28, 99, 1974; COD 9015513"}, {"quantity": "a", "value": 9.035, "conditions": "at an unlisted temperature", "source": "Acta Chemica Scandinavica A 28, 99, 1974; COD 9015513"}], "calculated": {"the local density approximation": [{"method": "LDA", "program": "our DFT code", "values": {"volume": 22.15, "a": 8.916}, "minus_measured": {"volume": -0.9, "a": -0.119}, "volume_above_measured_percent": -3.9, "vCPU_hours": 0.21, "longest_run": "Our DFT code, LDA single point with band energies (16 atoms, 4×4×4 k-mesh, bands at 38 k-points): 47 s on 4 vCPUs (AMD EPYC)"}], "GGAs": [{"method": "AM05", "program": "VASP 6.6.1", "values": {"volume": 22.59, "a": 8.975}, "minus_measured": {"volume": -0.46, "a": -0.06}, "volume_above_measured_percent": -2.0}, {"method": "BLYP", "program": "our DFT code", "values": {"volume": 25.37, "a": 9.329}, "minus_measured": {"volume": 2.32, "a": 0.294}, "volume_above_measured_percent": 10.1, "vCPU_hours": 0.38, "longest_run": "Our DFT code, BLYP single point with band energies (16 atoms, 5×5×5 k-mesh, bands at 35 k-points): 54 s on 4 vCPUs (AMD EPYC)"}, {"method": "PBE", "program": "our DFT code", "values": {"volume": 23.68, "a": 9.117}, "minus_measured": {"volume": 0.63, "a": 0.082}, "volume_above_measured_percent": 2.7, "vCPU_hours": 0.16, "longest_run": "Our DFT code, PBE single point with band energies (16 atoms, 4×4×4 k-mesh, bands at 38 k-points): 43 s on 4 vCPUs (Intel Xeon)"}, {"method": "PBE", "program": "VASP 6.6.1", "values": {"volume": 23.7, "a": 9.119}, "minus_measured": {"volume": 0.65, "a": 0.084}, "volume_above_measured_percent": 2.8}, {"method": "PBEsol", "program": "our DFT code", "values": {"volume": 22.66, "a": 8.984}, "minus_measured": {"volume": -0.39, "a": -0.051}, "volume_above_measured_percent": -1.7, "vCPU_hours": 0.22, "longest_run": "Our DFT code, PBEsol single point with band energies (16 atoms, 4×4×4 k-mesh, bands at 38 k-points): 48 s on 4 vCPUs (AMD EPYC)"}, {"method": "PBEsol", "program": "VASP 6.6.1", "values": {"volume": 22.68, "a": 8.987}, "minus_measured": {"volume": -0.37, "a": -0.048}, "volume_above_measured_percent": -1.6}, {"method": "revPBE", "program": "our DFT code", "values": {"volume": 24.07, "a": 9.167}, "minus_measured": {"volume": 1.02, "a": 0.132}, "volume_above_measured_percent": 4.4, "vCPU_hours": 0.23, "longest_run": "Our DFT code, revPBE relaxation (16 atoms, 4×4×4 k-mesh, 6 steps): 48 s on 4 vCPUs (Intel Xeon)"}, {"method": "RPBE", "program": "our DFT code", "values": {"volume": 24.23, "a": 9.187}, "minus_measured": {"volume": 1.18, "a": 0.152}, "volume_above_measured_percent": 5.1, "vCPU_hours": 0.23, "longest_run": "Our DFT code, RPBE single point with band energies (16 atoms, 4×4×4 k-mesh, bands at 38 k-points): 52 s on 4 vCPUs (AMD EPYC)"}, {"method": "PBEsol, at 300 K with vibrations, on the crystal relaxed again in that", "program": "Our DFT code; the learned potential PET-OMAD; the learned potential PET-MAD; the learned potential PET-OMat", "relaxed_again_from": "r²SCAN", "calculation": "quasi-harmonic phonons", "notes": ["Learned potentials only chose its wavevectors and screened its stability."], "values": {"volume": 22.87}, "details": {"volume": "and 22.67 without them"}, "minus_measured": {"volume": -0.18}, "vCPU_hours": 7.7, "longest_run": "Our DFT code, PBEsol single point (32 atoms, 48 k-points): 1.9 min on 16 vCPUs (AMD EPYC)"}], "GGAs with dispersion forces": [{"method": "BEEF-vdW", "program": "VASP 6.6.1", "values": {"volume": 24.22, "a": 9.185}, "minus_measured": {"volume": 1.17, "a": 0.15}, "volume_above_measured_percent": 5.1}, {"method": "optB86b-vdW", "program": "VASP 6.6.1", "values": {"volume": 23.27, "a": 9.063}, "minus_measured": {"volume": 0.22, "a": 0.028}, "volume_above_measured_percent": 0.9}, {"method": "optB88-vdW", "program": "VASP 6.6.1", "values": {"volume": 23.82, "a": 9.135}, "minus_measured": {"volume": 0.77, "a": 0.1}, "volume_above_measured_percent": 3.4}, {"method": "PBE+D3", "program": "our DFT code", "values": {"volume": 22.8, "a": 9.002}, "minus_measured": {"volume": -0.25, "a": -0.033}, "volume_above_measured_percent": -1.1, "vCPU_hours": 0.15, "longest_run": "Our DFT code, PBE+D3 single point with band energies (16 atoms, 4×4×4 k-mesh, bands at 38 k-points): 42 s on 4 vCPUs (Intel Xeon)"}, {"method": "rev-vdW-DF2", "program": "VASP 6.6.1", "values": {"volume": 23.39, "a": 9.079}, "minus_measured": {"volume": 0.34, "a": 0.044}, "volume_above_measured_percent": 1.5}, {"method": "revPBE+D3", "program": "our DFT code", "values": {"volume": 22.41, "a": 8.951}, "minus_measured": {"volume": -0.64, "a": -0.084}, "volume_above_measured_percent": -2.8, "vCPU_hours": 0.24, "longest_run": "Our DFT code, revPBE+D3 relaxation (16 atoms, 4×4×4 k-mesh, 6 steps): 51 s on 4 vCPUs (AMD EPYC)"}, {"method": "rVV10", "program": "VASP 6.6.1", "values": {"volume": 24.5, "a": 9.221}, "minus_measured": {"volume": 1.45, "a": 0.186}, "volume_above_measured_percent": 6.3}, {"method": "vdW-DF-cx", "program": "VASP 6.6.1", "values": {"volume": 22.91, "a": 9.016}, "minus_measured": {"volume": -0.14, "a": -0.019}, "volume_above_measured_percent": -0.6}, {"method": "vdW-DF2", "program": "VASP 6.6.1", "values": {"volume": 26.51, "a": 9.467}, "minus_measured": {"volume": 3.46, "a": 0.432}, "volume_above_measured_percent": 15.0}, {"method": "vdW-DF3-opt2", "program": "VASP 6.6.1", "values": {"volume": 23.31, "a": 9.069}, "minus_measured": {"volume": 0.26, "a": 0.034}, "volume_above_measured_percent": 1.1}], "meta-GGAs": [{"method": "LAK", "program": "VASP 6.6.1", "values": {"volume": 24.74, "a": 9.25}, "minus_measured": {"volume": 1.69, "a": 0.215}, "volume_above_measured_percent": 7.3}, {"method": "MS2", "program": "VASP 6.6.1", "values": {"volume": 22.71, "a": 8.99}, "minus_measured": {"volume": -0.34, "a": -0.045}, "volume_above_measured_percent": -1.5, "notes_on_the_results": {"notes": ["With the PAW file Sb_sv_GW, MS2's forces can be rough on this run's grid, so the atoms' positions and the cell may be slightly off, and with them the gap and its edges' k-points."]}}, {"method": "OFR2", "program": "VASP 6.6.1", "values": {"volume": 22.76, "a": 8.997}, "minus_measured": {"volume": -0.29, "a": -0.038}, "volume_above_measured_percent": -1.2}, {"method": "revTPSS", "program": "VASP 6.6.1", "values": {"volume": 22.69, "a": 8.988}, "minus_measured": {"volume": -0.36, "a": -0.047}, "volume_above_measured_percent": -1.6}, {"method": "r²SCAN", "program": "our DFT code", "values": {"volume": 23.21, "a": 9.056}, "minus_measured": {"volume": 0.16, "a": 0.021}, "volume_above_measured_percent": 0.7, "vCPU_hours": 0.28, "longest_run": "Our DFT code, r²SCAN single point with band energies (16 atoms, 4×4×4 k-mesh, bands at 16 k-points): 34 s on 4 vCPUs (AMD EPYC)"}, {"method": "r²SCAN", "program": "VASP 6.6.1", "values": {"volume": 23.25, "a": 9.061}, "minus_measured": {"volume": 0.2, "a": 0.026}, "volume_above_measured_percent": 0.9}, {"method": "r²SCAN", "program": "ABINIT 10.8.3", "values": {"volume": 23.24, "a": 9.06}, "minus_measured": {"volume": 0.19, "a": 0.025}, "volume_above_measured_percent": 0.8}, {"method": "r²SCAN+D3", "program": "our DFT code", "values": {"volume": 22.81, "a": 9.003}, "minus_measured": {"volume": -0.24, "a": -0.032}, "volume_above_measured_percent": -1.1, "vCPU_hours": 0.4, "longest_run": "Our DFT code, r²SCAN+D3 relaxation (16 atoms, 4×4×4 k-mesh, 5 steps): 52 s on 16 vCPUs (Intel Xeon)"}, {"method": "r²SCAN+D4", "program": "our DFT code", "values": {"volume": 22.94, "a": 9.02}, "minus_measured": {"volume": -0.11, "a": -0.015}, "volume_above_measured_percent": -0.5, "vCPU_hours": 0.42, "longest_run": "Our DFT code, r²SCAN+D4 relaxation (16 atoms, 4×4×4 k-mesh, 5 steps): 55 s on 16 vCPUs (Intel Xeon)"}, {"method": "r²SCAN+rVV10", "program": "our DFT code", "values": {"volume": 22.93, "a": 9.02}, "minus_measured": {"volume": -0.12, "a": -0.015}, "volume_above_measured_percent": -0.5, "vCPU_hours": 0.35, "longest_run": "Our DFT code, r²SCAN+rVV10 single point (16 atoms, 3×3×3 k-mesh, spin-polarised): 44 s on 4 vCPUs (Intel Xeon)"}, {"method": "r²SCAN-L", "program": "VASP 6.6.1", "values": {"volume": 23.63, "a": 9.111}, "minus_measured": {"volume": 0.58, "a": 0.076}, "volume_above_measured_percent": 2.5}, {"method": "r²SCAN, at 300 K with vibrations", "program": "Our DFT code; the learned potential PET-OMAD; the learned potential PET-MAD; the learned potential PET-OMat", "structure_from": "r²SCAN", "calculation": "quasi-harmonic phonons", "notes": ["Learned potentials only chose its wavevectors and screened its stability."], "values": {"volume": 23.41}, "details": {"volume": "and 23.21 without them"}, "minus_measured": {"volume": 0.36}, "vCPU_hours": 21, "longest_run": "Our DFT code, r²SCAN single point (32 atoms, 80 k-points): 5.8 min on 16 vCPUs (Intel Xeon)"}], "functionals with a Hubbard U": [{"method": "PBE+U", "program": "our DFT code", "values": {"volume": 23.64, "a": 9.112}, "minus_measured": {"volume": 0.59, "a": 0.077}, "volume_above_measured_percent": 2.6, "vCPU_hours": 1.0, "longest_run": "Our DFT code, PBE+U search for the lowest filling of the orbitals (16 atoms, 2×2×2 k-mesh, spin-polarised, light settings): 3.0 min on 4 vCPUs (Intel Xeon)"}], "hybrid functionals": [{"method": "B3LYP", "program": "our DFT code", "values": {"volume": 24.23, "a": 9.187}, "minus_measured": {"volume": 1.18, "a": 0.152}, "volume_above_measured_percent": 5.1, "vCPU_hours": 6.9, "longest_run": "Our DFT code, B3LYP relaxation (16 atoms, 32 k-points, 5 steps): 8.6 min on 16 vCPUs (AMD EPYC)"}, {"method": "HSE06", "program": "our DFT code", "values": {"volume": 22.82, "a": 9.006}, "minus_measured": {"volume": -0.23, "a": -0.029}, "volume_above_measured_percent": -1.0, "vCPU_hours": 5.2, "longest_run": "Our DFT code, HSE06 relaxation (16 atoms, 3×3×3 k-mesh, 6 steps): 6.5 min on 16 vCPUs (AMD EPYC)"}, {"method": "HSE06+D3", "program": "our DFT code", "values": {"volume": 21.76, "a": 8.863}, "minus_measured": {"volume": -1.29, "a": -0.172}, "volume_above_measured_percent": -5.6, "vCPU_hours": 3.5, "longest_run": "Our DFT code, HSE06+D3 relaxation (16 atoms, 3×3×3 k-mesh, 7 steps): 3.0 min on 16 vCPUs (AMD EPYC)"}, {"method": "HSEsol", "program": "our DFT code", "values": {"volume": 22.2, "a": 8.923}, "minus_measured": {"volume": -0.85, "a": -0.112}, "volume_above_measured_percent": -3.7, "vCPU_hours": 3.4, "longest_run": "Our DFT code, HSEsol relaxation (16 atoms, 3×3×3 k-mesh, 6 steps): 3.7 min on 16 vCPUs (AMD EPYC)"}, {"method": "PBE0", "program": "our DFT code", "values": {"volume": 22.81, "a": 9.003}, "minus_measured": {"volume": -0.24, "a": -0.032}, "volume_above_measured_percent": -1.0, "vCPU_hours": 4.2, "longest_run": "Our DFT code, PBE0 relaxation (16 atoms, 3×3×3 k-mesh, 5 steps): 5.7 min on 16 vCPUs (AMD EPYC)"}, {"method": "r²SCAN0", "program": "our DFT code", "values": {"volume": 22.7, "a": 8.99}, "minus_measured": {"volume": -0.35, "a": -0.045}, "volume_above_measured_percent": -1.5, "vCPU_hours": 22, "longest_run": "Our DFT code, r²SCAN0 relaxation (16 atoms, 3×3×3 k-mesh, spin-polarised, 6 steps): 22 min on 16 vCPUs (AMD EPYC)"}, {"method": "r²SCANh", "program": "our DFT code", "values": {"volume": 22.96, "a": 9.023}, "minus_measured": {"volume": -0.09, "a": -0.012}, "volume_above_measured_percent": -0.4, "vCPU_hours": 3.8, "longest_run": "Our DFT code, r²SCANh relaxation (16 atoms, 3×3×3 k-mesh, 5 steps): 5.4 min on 16 vCPUs (AMD EPYC)"}]}, "without_a_value": [{"methods": ["SCAN in VASP"], "why": "Our set-up doesn't run it."}, {"methods": ["AFQMC on the volume, on r²SCAN in our DFT code"], "why": "Our set-up doesn't run it: The RPA that corrects AFQMC could outlast the 20 hours that a run is given here. That limit goes by the cell's volume and electrons, the number of its symmetry operations, and an estimate of its k-mesh, which changes in steps, so that a slightly larger cell can be within it. It is reached sooner with the d shell of Co."}]}